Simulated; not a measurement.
{"formula": "PbSe", "space_group": "Fm-3m", "property": "slope of the gap with temperature", "units": {"slope of the gap with temperature": "meV/K"}, "notes": ["The starting structure is a measured one from the Crystallography Open Database, with 2 atoms in the primitive cell.", "A method without structure_from relaxed the crystal itself. Its time sums all of its runs on this crystal, with any search of magnetic orders. A method with structure_from starts from that ground state, whose runs its time leaves out, and so does one with relaxed_again_from, which then relaxes the crystal by its own method. Runs on elements and free atoms, which many crystals share, are mostly left out too. Machines differ, so like runs' times can differ severalfold. K-points are counted before symmetry."], "measured": [{"quantity": "slope of the gap with temperature", "value": 0.45, "conditions": "from a linear fit shared with its tin alloys, from 77 to 300 K, by optical transmission, on a single-crystal film", "source": "Strauss, Physical Review, 1967"}], "calculated": {"with the shift by vibrations": [{"method": "r²SCAN's harmonic phonons, and in part a learned potential's expansion of a structure that it relaxed and DFT didn't", "program": "VASP 6.6.1; our DFT code; the learned potential PET-OMAD; the learned potential PET-MAD", "structure_from": "r²SCAN+rVV10", "calculation": "the gap with temperature", "values": {"slope of the gap with temperature": 0.232}, "minus_measured": {"slope of the gap with temperature": -0.218}, "vCPU_hours": 81, "longest_run": "VASP, r²SCAN Allen–Heine–Cardona gap renormalisation with its ground state and finite-displacement supercells (128 atoms, 1 k-point, 28×28×28 interpolated q-mesh of the 2-atom cell): 78 min on 60 vCPUs (AMD EPYC)", "notes_on_the_results": {"notes": ["In a first supercell, of 54 atoms, a phonon branch came out imaginary or nearly so between the calculated wave vectors, so the run was repeated in one of 128 atoms, whose result this is."]}}]}}